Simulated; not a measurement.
{"formula": "RbCl", "space_group": "Fm-3m", "property": "thermal expansion", "units": {"linear thermal expansion": "10⁻⁶/K"}, "notes": ["The starting structure is a measured one from the Crystallography Open Database, with 2 atoms in the primitive cell.", "A method without structure_from relaxed the crystal itself. Its time sums all of its runs on this crystal, with any search of magnetic orders. A method with structure_from starts from that ground state, whose runs its time leaves out, and so does one with relaxed_again_from, which then relaxes the crystal by its own method. Runs on elements and free atoms, which many crystals share, are mostly left out too. Machines differ, so like runs' times can differ severalfold. K-points are counted before symmetry."], "notes_on_several_methods": [{"methods": "all", "note": "This first-order formula was chosen here over the full quasi-harmonic one because it matched measured expansions better, and this crystal may have been among those compared."}], "measured": [{"quantity": "linear thermal expansion", "value": 38.13, "conditions": "from 293 to 463 K, by x-ray diffraction", "source": "Deshpande and Sirdeshmukh, Acta Crystallographica, 1961"}, {"quantity": "Grüneisen parameter", "value": 1.53, "conditions": "at 298 K", "source": "quoted by Belomestnykh et al., 2004"}], "calculated": {"learned potentials": [{"method": "PET-MAD, quasi-harmonic to first order, on a structure that the potential relaxed and DFT didn't, at 300 K", "program": "the learned potential PET-MAD", "relaxed_again_from": "r²SCAN+rVV10", "calculation": "quasi-harmonic phonons in a learned potential", "values": {"linear thermal expansion": 32.3, "Grüneisen parameter": 1.38}, "minus_measured": {"linear thermal expansion": -5.8, "Grüneisen parameter": -0.15}, "vCPU_hours": 0.057, "longest_run": "The learned potential PET-MAD, relaxation, and quasi-harmonic phonons in supercells (2-atom unit cell): 37 s on 4 vCPUs (AMD EPYC)"}, {"method": "PET-OMAD, quasi-harmonic to first order, on a structure that the potential relaxed and DFT didn't, at 300 K", "program": "the learned potential PET-OMAD", "relaxed_again_from": "r²SCAN+rVV10", "calculation": "quasi-harmonic phonons in a learned potential", "values": {"linear thermal expansion": 39.0, "Grüneisen parameter": 1.58}, "minus_measured": {"linear thermal expansion": 0.9, "Grüneisen parameter": 0.05}, "vCPU_hours": 0.051, "longest_run": "The learned potential PET-OMAD, relaxation, and quasi-harmonic phonons in supercells (2-atom unit cell): 36 s on 4 vCPUs (AMD EPYC)"}, {"method": "PET-OMat, quasi-harmonic to first order, on a structure that the potential relaxed and DFT didn't, at 300 K", "program": "the learned potential PET-OMat", "relaxed_again_from": "r²SCAN+rVV10", "calculation": "quasi-harmonic phonons in a learned potential", "values": {"linear thermal expansion": 43.3, "Grüneisen parameter": 1.64}, "minus_measured": {"linear thermal expansion": 5.2, "Grüneisen parameter": 0.11}, "vCPU_hours": 0.049, "longest_run": "The learned potential PET-OMat, relaxation, and quasi-harmonic phonons in supercells (2-atom unit cell): 34 s on 4 vCPUs (AMD EPYC)"}], "GGAs": [{"method": "PBEsol, quasi-harmonic to first order, at 300 K, on the crystal relaxed again in that", "program": "The DFT code; the learned potential PET-OMAD; the learned potential PET-MAD; the learned potential PET-OMat", "relaxed_again_from": "r²SCAN+rVV10", "calculation": "quasi-harmonic phonons", "notes": ["Learned potentials only chose its wavevectors and screened its stability."], "values": {"linear thermal expansion": 38.8, "Grüneisen parameter": 1.61}, "minus_measured": {"linear thermal expansion": 0.7, "Grüneisen parameter": 0.08}, "vCPU_hours": 0.59, "longest_run": "PBEsol single point (12 atoms, 30 k-points, 534 eV cutoff): 19 s on 4 vCPUs (Intel Xeon)"}], "meta-GGAs": [{"method": "r²SCAN+rVV10, quasi-harmonic to first order, at 300 K", "program": "The DFT code; the learned potential PET-OMAD; the learned potential PET-MAD; the learned potential PET-OMat", "structure_from": "r²SCAN+rVV10", "calculation": "quasi-harmonic phonons", "notes": ["Learned potentials only chose its wavevectors and screened its stability."], "values": {"linear thermal expansion": 31.5, "Grüneisen parameter": 1.48}, "minus_measured": {"linear thermal expansion": -6.6, "Grüneisen parameter": -0.05}, "vCPU_hours": 6.0, "longest_run": "r²SCAN+rVV10 single point (12 atoms, 3×3×3 k-mesh): 6.7 min on 4 vCPUs (Intel Xeon)"}]}}